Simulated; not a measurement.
{"formula": "Y2C", "space_group": "R-3m", "property": "magnetic order and moments", "units": {}, "notes": ["The measured volume is a single paper's, mostly at room temperature, and other papers' can differ from it by 1 or 2%.", "The starting structure is a measured one from the Crystallography Open Database, with 3 atoms in the primitive cell.", "Each ground state has the lowest of a few collinear magnetic orders, which needn't be the real crystal's.", "A method without structure_from relaxed the crystal itself. Its time sums all of its runs on this crystal, with any search of magnetic orders. A method with structure_from starts from that ground state, whose runs its time leaves out, and so does one with relaxed_again_from, which then relaxes the crystal by its own method. Runs on elements and free atoms, which many crystals share, are mostly left out too. Machines differ, so like runs' times can differ severalfold. K-points are counted before symmetry."], "measured": [{"quantity": "magnetic order", "value": "none", "conditions": "down to 0.024 K, by muon spin rotation, on a polycrystal and a single crystal", "source": "Hiraishi et al., arXiv:1806.11260, 2018"}], "calculated": {"the local density approximation": [{"method": "LDA, among collinear orders", "program": "our DFT code", "values": {"magnetic order": "none"}, "volume_above_measured_percent": -4.7, "vCPU_hours": 0.12, "longest_run": "Our DFT code, LDA single point (6 atoms, 250 k-points, spin-polarised, light settings): 8 s on 4 vCPUs (Intel Xeon)"}], "GGAs": [{"method": "BLYP, among collinear orders", "program": "our DFT code", "qualified_as": {"magnetic order": "undecided"}, "values": {"magnetic order": "ferromagnetic"}, "volume_above_measured_percent": 4.5, "vCPU_hours": 0.15, "longest_run": "Our DFT code, BLYP single point with band energies (3 atoms, 2,916 k-points, bands at 300 k-points, spin-polarised): 28 s on 4 vCPUs (Intel Xeon)"}, {"method": "PBE, among collinear orders", "program": "VASP 6.6.1", "qualified_as": {"magnetic order": "with moments that are too faint to trust"}, "values": {"magnetic order": "ferromagnetic"}, "volume_above_measured_percent": 1.4}, {"method": "PBE, among collinear orders", "program": "our DFT code", "qualified_as": {"magnetic order": "undecided"}, "values": {"magnetic order": "ferromagnetic"}, "volume_above_measured_percent": 1.5, "vCPU_hours": 0.26, "longest_run": "Our DFT code, PBE single point (6 atoms, 250 k-points, spin-polarised, light settings): 19 s on 4 vCPUs (Intel Xeon)"}, {"method": "PBEsol, among collinear orders", "program": "our DFT code", "qualified_as": {"magnetic order": "undecided"}, "values": {"magnetic order": "ferromagnetic"}, "volume_above_measured_percent": -1.8, "vCPU_hours": 0.2, "longest_run": "Our DFT code, PBEsol relaxation (3 atoms, 4,000 k-points, spin-polarised, 3 steps): 21 s on 16 vCPUs (Intel Xeon)"}, {"method": "PBEsol, among collinear orders", "program": "VASP 6.6.1", "qualified_as": {"magnetic order": "with moments that are too faint to trust"}, "values": {"magnetic order": "ferromagnetic"}, "volume_above_measured_percent": -1.9}, {"method": "revPBE, among collinear orders", "program": "our DFT code", "qualified_as": {"magnetic order": "undecided"}, "values": {"magnetic order": "ferromagnetic"}, "volume_above_measured_percent": 3.5, "vCPU_hours": 0.29, "longest_run": "Our DFT code, revPBE relaxation (3 atoms, 4,000 k-points, spin-polarised, 5 steps): 37 s on 4 vCPUs (Intel Xeon)"}, {"method": "RPBE, among collinear orders", "program": "our DFT code", "qualified_as": {"magnetic order": "undecided"}, "values": {"magnetic order": "ferromagnetic"}, "volume_above_measured_percent": 4.2, "vCPU_hours": 0.32, "longest_run": "Our DFT code, RPBE relaxation (3 atoms, 3,200 k-points, spin-polarised, 5 steps): 69 s on 4 vCPUs (Intel Xeon)"}], "GGAs with dispersion forces": [{"method": "BEEF-vdW, among collinear orders", "program": "VASP 6.6.1", "qualified_as": {"magnetic order": "with moments that are too faint to trust"}, "values": {"magnetic order": "ferromagnetic"}, "volume_above_measured_percent": 1.6}, {"method": "optB86b-vdW, among collinear orders", "program": "VASP 6.6.1", "qualified_as": {"magnetic order": "undecided"}, "values": {"magnetic order": "ferromagnetic"}, "volume_above_measured_percent": -1.0}, {"method": "PBE+D3, among collinear orders", "program": "our DFT code", "qualified_as": {"magnetic order": "undecided"}, "values": {"magnetic order": "ferromagnetic"}, "volume_above_measured_percent": -1.9, "vCPU_hours": 0.17, "longest_run": "Our DFT code, PBE+D3 single point with band energies (3 atoms, 4,000 k-points, bands at 300 k-points, spin-polarised): 12 s on 4 vCPUs (AMD EPYC)"}, {"method": "rev-vdW-DF2, among collinear orders", "program": "VASP 6.6.1", "qualified_as": {"magnetic order": "undecided"}, "values": {"magnetic order": "ferromagnetic"}, "volume_above_measured_percent": -0.8}, {"method": "revPBE+D3, among collinear orders", "program": "our DFT code", "qualified_as": {"magnetic order": "undecided"}, "values": {"magnetic order": "ferromagnetic"}, "volume_above_measured_percent": -2.7, "vCPU_hours": 0.22, "longest_run": "Our DFT code, revPBE+D3 single point (6 atoms, 2,000 k-points, spin-polarised): 34 s on 4 vCPUs (Intel Xeon)"}, {"method": "rVV10, among collinear orders", "program": "VASP 6.6.1", "qualified_as": {"magnetic order": "with moments that are too faint to trust"}, "values": {"magnetic order": "ferromagnetic"}, "volume_above_measured_percent": 1.6}, {"method": "vdW-DF-cx, among collinear orders", "program": "VASP 6.6.1", "qualified_as": {"magnetic order": "undecided"}, "values": {"magnetic order": "ferromagnetic"}, "volume_above_measured_percent": -1.7}, {"method": "vdW-DF2, among collinear orders", "program": "VASP 6.6.1", "qualified_as": {"magnetic order": "undecided"}, "values": {"magnetic order": "ferromagnetic"}, "volume_above_measured_percent": 4.9}, {"method": "vdW-DF3-opt2, among collinear orders", "program": "VASP 6.6.1", "qualified_as": {"magnetic order": "undecided"}, "values": {"magnetic order": "ferromagnetic"}, "volume_above_measured_percent": -1.3}], "meta-GGAs": [{"method": "LAK, among collinear orders", "program": "VASP 6.6.1", "qualified_as": {"magnetic order": "with moments that are too faint to trust"}, "values": {"magnetic order": "ferromagnetic"}, "volume_above_measured_percent": 4.3}, {"method": "MS2, among collinear orders", "program": "VASP 6.6.1", "qualified_as": {"magnetic order": "undecided"}, "notes": ["In our tests on magnetic metals, MS2's runs in VASP on one structure settled in states up to 0.17 eV per atom apart."], "values": {"magnetic order": "ferromagnetic"}, "volume_above_measured_percent": 0.8}, {"method": "revTPSS, among collinear orders", "program": "VASP 6.6.1", "qualified_as": {"magnetic order": "undecided"}, "values": {"magnetic order": "ferromagnetic"}, "volume_above_measured_percent": 0.6}, {"method": "r²SCAN+D3, among collinear orders", "program": "our DFT code", "qualified_as": {"magnetic order": "with moments that are too faint to trust"}, "values": {"magnetic order": "ferromagnetic"}, "volume_above_measured_percent": 0.5, "vCPU_hours": 0.47, "longest_run": "Our DFT code, r²SCAN+D3 relaxation (6 atoms, 2,000 k-points, spin-polarised, 4 steps): 78 s on 4 vCPUs (Intel Xeon)"}, {"method": "r²SCAN+D4, among collinear orders", "program": "our DFT code", "qualified_as": {"magnetic order": "with moments that are too faint to trust"}, "values": {"magnetic order": "ferromagnetic"}, "volume_above_measured_percent": 1.2, "vCPU_hours": 0.47, "longest_run": "Our DFT code, r²SCAN+D4 single point with band energies (3 atoms, 4,000 k-points, bands at 300 k-points, spin-polarised): 67 s on 4 vCPUs (Intel Xeon)"}, {"method": "r²SCAN+rVV10, among collinear orders", "program": "our DFT code", "qualified_as": {"magnetic order": "with moments that are too faint to trust"}, "values": {"magnetic order": "ferromagnetic"}, "volume_above_measured_percent": 1.0, "vCPU_hours": 0.43, "longest_run": "Our DFT code, r²SCAN+rVV10 relaxation (3 atoms, 4,000 k-points, spin-polarised, 4 steps): 78 s on 4 vCPUs (Intel Xeon)"}, {"method": "r²SCAN, among collinear orders", "program": "our DFT code", "qualified_as": {"magnetic order": "with moments that are too faint to trust"}, "values": {"magnetic order": "ferromagnetic"}, "volume_above_measured_percent": 2.0, "vCPU_hours": 0.51, "longest_run": "Our DFT code, r²SCAN relaxation (6 atoms, 2,000 k-points, spin-polarised, 4 steps): 76 s on 4 vCPUs (Intel Xeon)"}, {"method": "r²SCAN, among collinear orders", "program": "VASP 6.6.1", "qualified_as": {"magnetic order": "with moments that are too faint to trust"}, "values": {"magnetic order": "ferromagnetic"}, "volume_above_measured_percent": 2.1}, {"method": "r²SCAN, among collinear orders", "program": "ABINIT 10.8.3", "qualified_as": {"magnetic order": "with moments that are too faint to trust"}, "values": {"magnetic order": "ferromagnetic"}, "volume_above_measured_percent": 2.2}, {"method": "SCAN, among collinear orders", "program": "VASP 6.6.1", "qualified_as": {"magnetic order": "undecided"}, "values": {"magnetic order": "ferromagnetic"}, "volume_above_measured_percent": 1.6}], "hybrid functionals": [{"method": "B3LYP, among a few collinear orders from r²SCAN's search", "program": "our DFT code", "values": {"magnetic order": "none"}, "volume_above_measured_percent": 3.4, "vCPU_hours": 6.8, "longest_run": "Our DFT code, B3LYP relaxation (3 atoms, 432 k-points, spin-polarised, 7 steps): 11 min on 16 vCPUs (AMD EPYC)"}, {"method": "HSE06+D3, among a few collinear orders from r²SCAN's search", "program": "our DFT code", "qualified_as": {"magnetic order": "with moments that are too faint to trust"}, "values": {"magnetic order": "ferromagnetic"}, "volume_above_measured_percent": -3.1, "vCPU_hours": 3.0, "longest_run": "Our DFT code, HSE06+D3 relaxation (3 atoms, 432 k-points, spin-polarised, 6 steps): 6.8 min on 16 vCPUs (Intel Xeon)"}, {"method": "HSE06, among a few collinear orders from r²SCAN's search", "program": "our DFT code", "qualified_as": {"magnetic order": "with moments that are too faint to trust"}, "values": {"magnetic order": "ferromagnetic"}, "volume_above_measured_percent": 1.5, "vCPU_hours": 2.9, "longest_run": "Our DFT code, HSE06 relaxation (3 atoms, 432 k-points, spin-polarised, 6 steps): 7.2 min on 16 vCPUs (Intel Xeon)"}, {"method": "HSE06, among a few collinear orders from r²SCAN's search", "program": "VASP 6.6.1", "qualified_as": {"magnetic order": "with moments that are too faint to trust"}, "values": {"magnetic order": "ferromagnetic"}, "volume_above_measured_percent": 1.4}, {"method": "HSEsol, among a few collinear orders from r²SCAN's search", "program": "our DFT code", "qualified_as": {"magnetic order": "with moments that are too faint to trust"}, "values": {"magnetic order": "ferromagnetic"}, "volume_above_measured_percent": -0.7, "vCPU_hours": 2.1, "longest_run": "Our DFT code, HSEsol relaxation (3 atoms, 432 k-points, 6 steps): 2.8 min on 16 vCPUs (Intel Xeon)"}, {"method": "PBE0, among a few collinear orders from r²SCAN's search", "program": "our DFT code", "values": {"magnetic order": "none"}, "volume_above_measured_percent": 1.4, "vCPU_hours": 2.3, "longest_run": "Our DFT code, PBE0 relaxation (3 atoms, 432 k-points, spin-polarised, 6 steps): 4.8 min on 16 vCPUs (AMD EPYC)"}, {"method": "r²SCAN0, among a few collinear orders from r²SCAN's search", "program": "our DFT code", "values": {"magnetic order": "none"}, "volume_above_measured_percent": 1.9, "vCPU_hours": 2.1, "longest_run": "Our DFT code, r²SCAN0 relaxation (3 atoms, 432 k-points, spin-polarised, 4 steps): 4.4 min on 16 vCPUs (Intel Xeon)"}, {"method": "r²SCANh, among a few collinear orders from r²SCAN's search", "program": "our DFT code", "qualified_as": {"magnetic order": "with moments that are too faint to trust"}, "values": {"magnetic order": "ferromagnetic"}, "volume_above_measured_percent": 2.1, "vCPU_hours": 1.1, "longest_run": "Our DFT code, r²SCANh relaxation (3 atoms, 432 k-points, spin-polarised, 4 steps): 2.3 min on 16 vCPUs (AMD EPYC)"}]}, "without_a_value": [{"methods": ["AM05 in VASP"], "why": "Our set-up doesn't run it."}, {"methods": ["optB88-vdW in VASP"], "why": "Our set-up doesn't run it."}, {"methods": ["r²SCAN-L in VASP"], "why": "Our set-up doesn't run it."}, {"methods": ["OFR2 in VASP"], "why": "Our set-up doesn't run it."}]}